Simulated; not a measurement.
{"formula": "Bi2Te3", "space_group": "R-3m", "property": "heat capacity and entropy", "units": {"standard entropy": "J/(K·mol of atoms)"}, "notes": ["A measured entropy includes any share of the spins and of the conduction electrons, and what expansion adds, which a value at a fixed volume leaves out.", "The starting structure is a measured one from the Crystallography Open Database, with 5 atoms in the primitive cell.", "A method without structure_from relaxed the crystal itself. Its time sums all of its runs on this crystal, with any search of magnetic orders. A method with structure_from starts from that ground state, whose runs its time leaves out, and so does one with relaxed_again_from, which then relaxes the crystal by its own method. Runs on elements and free atoms, which many crystals share, are mostly left out too. Machines differ, so like runs' times can differ severalfold. K-points are counted before symmetry."], "measured": [{"quantity": "standard entropy", "value": 52.22, "conditions": "at 298 K", "source": "assessed by Robie and Hemingway, U.S. Geological Survey Bulletin 2131, 1995"}], "calculated": {"learned potentials": [{"method": "PET-MAD, harmonic, on a structure that the potential relaxed and DFT didn't, at 298 K", "program": "the learned potential PET-MAD", "relaxed_again_from": "r²SCAN+rVV10", "calculation": "harmonic phonons in a learned potential", "notes": ["PET-MAD learned no dispersion forces, so the low modes that move whole layers, chains or molecules are unsure."], "values": {"standard entropy": 51.7}, "minus_measured": {"standard entropy": -0.5}, "vCPU_hours": 0.03, "longest_run": "phonopy, phonon spectrum and thermal properties from given force constants (5 atoms): 1 s on 4 vCPUs (AMD EPYC)"}, {"method": "PET-OMAD, harmonic, on a structure that the potential relaxed and DFT didn't, at 298 K", "program": "the learned potential PET-OMAD", "relaxed_again_from": "r²SCAN+rVV10", "calculation": "harmonic phonons in a learned potential", "notes": ["PET-OMAD learned no dispersion forces, so the low modes that move whole layers, chains or molecules are unsure."], "values": {"standard entropy": 51.9}, "minus_measured": {"standard entropy": -0.3}, "vCPU_hours": 0.026, "longest_run": "phonopy, phonon dispersion from given force constants (5 atoms): 2 s on 4 vCPUs (AMD EPYC)"}, {"method": "PET-OMat, harmonic, on a structure that the potential relaxed and DFT didn't, at 298 K", "program": "the learned potential PET-OMat", "relaxed_again_from": "r²SCAN+rVV10", "calculation": "harmonic phonons in a learned potential", "notes": ["PET-OMat learned no dispersion forces, so the low modes that move whole layers, chains or molecules are unsure."], "values": {"standard entropy": 53.2}, "minus_measured": {"standard entropy": 1.0}, "vCPU_hours": 0.026, "longest_run": "phonopy, phonon spectrum and thermal properties from given force constants (5 atoms): 1 s on 4 vCPUs (AMD EPYC)"}], "GGAs": [{"method": "PBEsol, harmonic, at 298 K, on the crystal relaxed again in that", "program": "dft", "relaxed_again_from": "r²SCAN+rVV10", "calculation": "harmonic phonons", "caution": "Some of these results are doubtful; see the notes after them.", "values": {"standard entropy": 50.7}, "minus_measured": {"standard entropy": -1.5}, "vCPU_hours": 6.9, "longest_run": "PBEsol single point (10 atoms, 392 k-points): 2.6 min on 16 vCPUs (Intel Xeon)", "notes_on_the_results": {"notes": ["The crystal was first relaxed again in that method, from 35.06 to 33.65 Å³ per atom. That method has no dispersion forces, so the low modes that move whole layers, chains or molecules are unsure.", "The band gap in PBEsol is too small for Born charges, so the LO–TO splitting is left out near Γ, and the top of each band of modes may be too low."]}}], "meta-GGAs": [{"method": "r²SCAN+rVV10, harmonic, at 298 K", "program": "dft", "structure_from": "r²SCAN+rVV10", "calculation": "harmonic phonons", "values": {"standard entropy": 50.3}, "minus_measured": {"standard entropy": -1.9}, "vCPU_hours": 27, "longest_run": "r²SCAN DFPT permittivity and Born charges with their ground state (5 atoms, 338 k-points, 4,096-point k-mesh for the field's response in a reduced basis): 35 min on 32 vCPUs (Intel Xeon)"}]}}